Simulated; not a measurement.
{"formula": "PrRu4P12", "space_group": "Im-3", "property": "stiffness", "units": {"bulk modulus": "GPa"}, "notes": ["Crystals usually soften as they warm, so a modulus that is measured at room temperature tends to lie below the true one at 0 K.", "The starting structure is a calculated one from the Materials Project, with 17 atoms in the primitive cell.", "Our PAW files hold the 4f electrons of Pr in the core, as those of a trivalent ion, so its 4f moments and levels are left out unless a method treats that shell by name.", "Each ground state has the lowest of a few collinear magnetic orders, which needn't be the real crystal's.", "A method without structure_from relaxed the crystal itself. Its time sums all of its runs on this crystal, with any search of magnetic orders. A method with structure_from starts from that ground state, whose runs its time leaves out, and so does one with relaxed_again_from, which then relaxes the crystal by its own method. Runs on elements and free atoms, which many crystals share, are mostly left out too. Machines differ, so like runs' times can differ severalfold. K-points are counted before symmetry."], "notes_on_several_methods": [{"methods": ["B3LYP", "PBE0", "r²SCAN0", "r²SCANh"], "note": "With unscreened exchange a metal's shear constants may be further off."}, {"methods": ["B3LYP", "HSE06", "HSE06+D3", "HSEsol", "PBE0", "r²SCAN0", "r²SCANh"], "note": "Those differ slightly, which adds to the error of any difference between the runs, and can by itself fail a check."}], "measured": [{"quantity": "bulk modulus", "value": 207, "conditions": "give or take 12, at room temperature, by x-ray diffraction under pressure, on a powder", "source": "Shirotani et al., Physica B: Condensed Matter, 2002"}], "calculated": {"learned potentials": [{"method": "PET-OMat, Reuss's bound at 300 K, on a structure that the potential relaxed and DFT didn't", "program": "the learned potential PET-OMat", "relaxed_again_from": "r²SCAN", "calculation": "quasi-harmonic phonons in a learned potential", "values": {"bulk modulus": 151}, "details": {"bulk modulus": "and 158.4 at 0 K without vibrations"}, "minus_measured": {"bulk modulus": -56}, "vCPU_hours": 0.19, "longest_run": "The learned potential PET-OMat, relaxation, and quasi-harmonic phonons in supercells (17-atom unit cell): 2.6 min on 4 vCPUs (AMD EPYC)"}], "the local density approximation": [{"method": "LDA", "program": "our DFT code", "structure_from": "LDA", "calculation": "small strains", "values": {"bulk modulus": 186}, "minus_measured": {"bulk modulus": -21}, "vCPU_hours": 0.49, "longest_run": "Our DFT code, LDA relaxation in a fixed cell for the elastic constants (17 atoms, 10×10×10 k-mesh, 5 steps): 57 s on 16 vCPUs (AMD EPYC)"}], "GGAs": [{"method": "AM05", "program": "VASP 6.6.1", "structure_from": "AM05", "calculation": "small strains", "values": {"bulk modulus": 181}, "minus_measured": {"bulk modulus": -26}}, {"method": "BLYP", "program": "our DFT code", "structure_from": "BLYP", "calculation": "small strains", "values": {"bulk modulus": 135}, "minus_measured": {"bulk modulus": -72}, "vCPU_hours": 0.97, "longest_run": "Our DFT code, BLYP relaxation in a fixed cell for the elastic constants (17 atoms, 10×10×10 k-mesh, 5 steps): 2.4 min on 16 vCPUs (Intel Xeon)"}, {"method": "PBE", "program": "our DFT code", "structure_from": "PBE", "calculation": "small strains", "values": {"bulk modulus": 164}, "minus_measured": {"bulk modulus": -43}, "vCPU_hours": 0.48, "longest_run": "Our DFT code, PBE relaxation in a fixed cell for the elastic constants (17 atoms, 10×10×10 k-mesh, 4 steps): 56 s on 16 vCPUs (AMD EPYC)"}, {"method": "PBEsol", "program": "our DFT code", "structure_from": "PBEsol", "calculation": "small strains", "values": {"bulk modulus": 180}, "minus_measured": {"bulk modulus": -27}, "vCPU_hours": 0.56, "longest_run": "Our DFT code, PBEsol relaxation in a fixed cell for the elastic constants (17 atoms, 10×10×10 k-mesh, 5 steps): 74 s on 16 vCPUs (AMD EPYC)"}, {"method": "PBEsol, Reuss's bound at 300 K, on the crystal relaxed again in that", "program": "Our DFT code; the learned potential PET-OMat", "relaxed_again_from": "r²SCAN", "calculation": "quasi-harmonic phonons", "notes": ["Learned potentials only chose its wavevectors and screened its stability."], "values": {"bulk modulus": 174}, "details": {"bulk modulus": "and 179.3 at 0 K without vibrations"}, "minus_measured": {"bulk modulus": -33}, "vCPU_hours": 0.76, "longest_run": "Our DFT code, PBEsol relaxation (17 atoms, 6×6×6 k-mesh, 6 steps): 38 s on 16 vCPUs (AMD EPYC)"}, {"method": "revPBE", "program": "our DFT code", "structure_from": "revPBE", "calculation": "small strains", "values": {"bulk modulus": 158}, "minus_measured": {"bulk modulus": -49}, "vCPU_hours": 0.93, "longest_run": "Our DFT code, revPBE relaxation in a fixed cell for the elastic constants (17 atoms, 10×10×10 k-mesh, 5 steps): 2.4 min on 16 vCPUs (Intel Xeon)"}, {"method": "RPBE", "program": "our DFT code", "structure_from": "RPBE", "calculation": "small strains", "values": {"bulk modulus": 156}, "minus_measured": {"bulk modulus": -51}, "vCPU_hours": 0.91, "longest_run": "Our DFT code, RPBE relaxation in a fixed cell for the elastic constants (17 atoms, 10×10×10 k-mesh, 5 steps): 2.3 min on 16 vCPUs (Intel Xeon)"}], "GGAs with dispersion forces": [{"method": "BEEF-vdW", "program": "VASP 6.6.1", "structure_from": "BEEF-vdW", "calculation": "small strains", "values": {"bulk modulus": 156}, "minus_measured": {"bulk modulus": -51}}, {"method": "optB86b-vdW", "program": "VASP 6.6.1", "structure_from": "optB86b-vdW", "calculation": "small strains", "values": {"bulk modulus": 167}, "minus_measured": {"bulk modulus": -40}}, {"method": "optB88-vdW", "program": "VASP 6.6.1", "structure_from": "optB88-vdW", "calculation": "small strains", "values": {"bulk modulus": 157}, "minus_measured": {"bulk modulus": -50}}, {"method": "PBE+D3", "program": "our DFT code", "structure_from": "PBE+D3", "calculation": "small strains", "values": {"bulk modulus": 178}, "minus_measured": {"bulk modulus": -29}, "vCPU_hours": 0.52, "longest_run": "Our DFT code, PBE+D3 relaxation in a fixed cell for the elastic constants (17 atoms, 10×10×10 k-mesh, 4 steps): 62 s on 16 vCPUs (AMD EPYC)"}, {"method": "rev-vdW-DF2", "program": "VASP 6.6.1", "structure_from": "rev-vdW-DF2", "calculation": "small strains", "values": {"bulk modulus": 166}, "minus_measured": {"bulk modulus": -41}}, {"method": "revPBE+D3", "program": "our DFT code", "structure_from": "revPBE+D3", "calculation": "small strains", "values": {"bulk modulus": 186}, "minus_measured": {"bulk modulus": -21}, "vCPU_hours": 0.49, "longest_run": "Our DFT code, revPBE+D3 relaxation in a fixed cell for the elastic constants (17 atoms, 10×10×10 k-mesh, 5 steps): 57 s on 16 vCPUs (AMD EPYC)"}, {"method": "rVV10", "program": "VASP 6.6.1", "structure_from": "rVV10", "calculation": "small strains", "values": {"bulk modulus": 149}, "minus_measured": {"bulk modulus": -58}}, {"method": "vdW-DF-cx", "program": "VASP 6.6.1", "structure_from": "vdW-DF-cx", "calculation": "small strains", "values": {"bulk modulus": 174}, "minus_measured": {"bulk modulus": -33}}, {"method": "vdW-DF2", "program": "VASP 6.6.1", "structure_from": "vdW-DF2", "calculation": "small strains", "values": {"bulk modulus": 122}, "minus_measured": {"bulk modulus": -85}}, {"method": "vdW-DF3-opt2", "program": "VASP 6.6.1", "structure_from": "vdW-DF3-opt2", "calculation": "small strains", "values": {"bulk modulus": 168}, "minus_measured": {"bulk modulus": -39}}], "meta-GGAs": [{"method": "LAK", "program": "VASP 6.6.1", "structure_from": "LAK", "calculation": "small strains", "values": {"bulk modulus": 157}, "minus_measured": {"bulk modulus": -50}}, {"method": "MS2", "program": "VASP 6.6.1", "structure_from": "MS2", "calculation": "small strains", "values": {"bulk modulus": 177}, "minus_measured": {"bulk modulus": -30}}, {"method": "OFR2", "program": "VASP 6.6.1", "structure_from": "OFR2", "calculation": "small strains", "values": {"bulk modulus": 172}, "minus_measured": {"bulk modulus": -35}}, {"method": "revTPSS", "program": "VASP 6.6.1", "structure_from": "revTPSS", "calculation": "small strains", "values": {"bulk modulus": 173}, "minus_measured": {"bulk modulus": -34}}, {"method": "r²SCAN", "program": "our DFT code", "structure_from": "r²SCAN", "calculation": "small strains", "values": {"bulk modulus": 174}, "minus_measured": {"bulk modulus": -33}, "vCPU_hours": 1.8, "longest_run": "Our DFT code, r²SCAN relaxation in a fixed cell for the elastic constants (17 atoms, 10×10×10 k-mesh, 5 steps): 3.9 min on 16 vCPUs (AMD EPYC)"}, {"method": "r²SCAN", "program": "VASP 6.6.1", "structure_from": "r²SCAN", "calculation": "small strains", "values": {"bulk modulus": 174}, "minus_measured": {"bulk modulus": -33}}, {"method": "r²SCAN+D3", "program": "our DFT code", "structure_from": "r²SCAN+D3", "calculation": "small strains", "values": {"bulk modulus": 181}, "minus_measured": {"bulk modulus": -26}, "vCPU_hours": 0.9, "longest_run": "Our DFT code, r²SCAN+D3 relaxation in a fixed cell for the elastic constants (17 atoms, 10×10×10 k-mesh, 5 steps): 1.8 min on 16 vCPUs (AMD EPYC)"}, {"method": "r²SCAN+D4", "program": "our DFT code", "structure_from": "r²SCAN+D4", "calculation": "small strains", "values": {"bulk modulus": 179}, "minus_measured": {"bulk modulus": -28}, "vCPU_hours": 1.2, "longest_run": "Our DFT code, r²SCAN+D4 relaxation in a fixed cell for the elastic constants (17 atoms, 10×10×10 k-mesh, 5 steps): 2.1 min on 16 vCPUs (AMD EPYC)"}, {"method": "r²SCAN+rVV10", "program": "our DFT code", "structure_from": "r²SCAN+rVV10", "calculation": "small strains", "values": {"bulk modulus": 178}, "minus_measured": {"bulk modulus": -29}, "vCPU_hours": 1.7, "longest_run": "Our DFT code, r²SCAN+rVV10 relaxation in a fixed cell for the elastic constants (17 atoms, 10×10×10 k-mesh, 5 steps): 3.4 min on 16 vCPUs (Intel Xeon)"}, {"method": "r²SCAN, Reuss's bound at 300 K", "program": "Our DFT code; the learned potential PET-OMat", "structure_from": "r²SCAN", "calculation": "quasi-harmonic phonons", "notes": ["Learned potentials only chose its wavevectors and screened its stability."], "values": {"bulk modulus": 168}, "details": {"bulk modulus": "and 173.8 at 0 K without vibrations"}, "minus_measured": {"bulk modulus": -39}, "vCPU_hours": 1.2, "longest_run": "Our DFT code, r²SCAN single point (34 atoms, 48 k-points): 59 s on 16 vCPUs (Intel Xeon)"}, {"method": "SCAN", "program": "VASP 6.6.1", "structure_from": "SCAN", "calculation": "small strains", "values": {"bulk modulus": 178}, "minus_measured": {"bulk modulus": -29}}], "hybrid functionals": [{"method": "B3LYP", "program": "our DFT code", "structure_from": "B3LYP", "calculation": "small strains in a hybrid", "magnetic_order_of_its_ground_state": "ferromagnetic, too faint to trust", "values": {"bulk modulus": 158}, "minus_measured": {"bulk modulus": -49}, "vCPU_hours": 9.8, "longest_run": "Our DFT code, B3LYP relaxation in a fixed cell for the elastic constants (17 atoms, 32 k-points, spin-polarised, 4 steps): 11 min on 16 vCPUs (Intel Xeon)", "notes_on_the_results": {"notes": ["Our DFT code strained the relaxed crystal in B3LYP. Its largest moment is 0.03 μB. Its stresses are corrected for a coarse k-mesh by runs of r²SCAN.", "With 64 k-points on the coarse mesh in place of 32, the bulk and shear moduli are 158 and 105 GPa, and single strains' stiffnesses move by up to 2%."]}}, {"method": "HSE06", "program": "our DFT code", "structure_from": "HSE06", "calculation": "small strains in HSE06", "notes": ["Our DFT code strained the relaxed crystal in HSE06. Its stresses are corrected for a coarse k-mesh by runs of r²SCAN."], "values": {"bulk modulus": 186}, "minus_measured": {"bulk modulus": -21}, "vCPU_hours": 7.4, "longest_run": "Our DFT code, HSE06 relaxation in a fixed cell for the elastic constants (17 atoms, 4×4×4 k-mesh, 4 steps): 4.5 min on 16 vCPUs (AMD EPYC)", "notes_on_the_results": {"notes": ["With 125 k-points on the coarse mesh in place of 64, the bulk and shear moduli are 186 and 115 GPa, and single strains' stiffnesses move by up to 1%."]}}, {"method": "HSE06+D3", "program": "our DFT code", "structure_from": "HSE06+D3", "calculation": "small strains in HSE06", "notes": ["Our DFT code strained the relaxed crystal in HSE06+D3. Its stresses are corrected for a coarse k-mesh by runs of r²SCAN+rVV10."], "values": {"bulk modulus": 202}, "minus_measured": {"bulk modulus": -5}, "vCPU_hours": 5.2, "longest_run": "Our DFT code, HSE06+D3 relaxation in a fixed cell for the elastic constants (17 atoms, 4×4×4 k-mesh, 4 steps): 4.4 min on 16 vCPUs (AMD EPYC)", "notes_on_the_results": {"notes": ["With 125 k-points on the coarse mesh in place of 64, the bulk and shear moduli are 202 and 121 GPa, and single strains' stiffnesses move by up to 1%."]}}, {"method": "HSEsol", "program": "our DFT code", "structure_from": "HSEsol", "calculation": "small strains in a hybrid", "notes": ["Our DFT code strained the relaxed crystal in HSEsol. Its stresses are corrected for a coarse k-mesh by runs of r²SCAN."], "values": {"bulk modulus": 196}, "minus_measured": {"bulk modulus": -11}, "vCPU_hours": 5.3, "longest_run": "Our DFT code, HSEsol relaxation in a fixed cell for the elastic constants (17 atoms, 4×4×4 k-mesh, 4 steps): 4.0 min on 16 vCPUs (AMD EPYC)", "notes_on_the_results": {"notes": ["With 125 k-points on the coarse mesh in place of 64, the bulk and shear moduli are 196 and 119 GPa, and single strains' stiffnesses move by up to 1%."]}}, {"method": "PBE0", "program": "our DFT code", "structure_from": "PBE0", "calculation": "small strains in a hybrid", "magnetic_order_of_its_ground_state": "ferromagnetic, too faint to trust", "notes": ["Our DFT code strained the relaxed crystal in PBE0. Its largest moment is 0.03 μB. Its stresses are corrected for a coarse k-mesh by runs of r²SCAN."], "values": {"bulk modulus": 187}, "minus_measured": {"bulk modulus": -20}, "vCPU_hours": 7.1, "longest_run": "Our DFT code, PBE0 relaxation in a fixed cell for the elastic constants (17 atoms, 32 k-points, spin-polarised, 5 steps): 6.5 min on 16 vCPUs (AMD EPYC)", "notes_on_the_results": {"notes": ["With 64 k-points on the coarse mesh in place of 32, the bulk and shear moduli are 187 and 113 GPa, and single strains' stiffnesses move by up to 3%."]}}, {"method": "r²SCAN0", "program": "our DFT code", "structure_from": "r²SCAN0", "calculation": "small strains in a hybrid", "magnetic_order_of_its_ground_state": "ferromagnetic, too faint to trust", "values": {"bulk modulus": 192}, "minus_measured": {"bulk modulus": -15}, "vCPU_hours": 11, "longest_run": "Our DFT code, r²SCAN0 relaxation in a fixed cell for the elastic constants (17 atoms, 32 k-points, spin-polarised, 4 steps): 8.8 min on 16 vCPUs (AMD EPYC)", "notes_on_the_results": {"notes": ["Our DFT code strained the relaxed crystal in r²SCAN0. Its largest moment is 0.02 μB. Its stresses are corrected for a coarse k-mesh by runs of r²SCAN.", "With 64 k-points on the coarse mesh in place of 32, the bulk and shear moduli are 192 and 120 GPa, and single strains' stiffnesses move by up to 4%."]}}, {"method": "r²SCANh", "program": "our DFT code", "structure_from": "r²SCANh", "calculation": "small strains in a hybrid", "magnetic_order_of_its_ground_state": "ferromagnetic, too faint to trust", "values": {"bulk modulus": 182}, "minus_measured": {"bulk modulus": -25}, "vCPU_hours": 8.9, "longest_run": "Our DFT code, r²SCAN relaxation in a fixed cell for the elastic constants (17 atoms, 9×9×9 k-mesh, spin-polarised, 5 steps): 8.6 min on 16 vCPUs (Intel Xeon)", "notes_on_the_results": {"notes": ["Our DFT code strained the relaxed crystal in r²SCANh. Its largest moment is 0.02 μB. Its stresses are corrected for a coarse k-mesh by runs of r²SCAN.", "With 64 k-points on the coarse mesh in place of 32, the bulk and shear moduli are 182 and 115 GPa, and single strains' stiffnesses move by up to 2%."]}}]}, "without_a_value": [{"methods": ["AFQMC on the volume, on r²SCAN in our DFT code"], "why": "Our set-up doesn't run it: AFQMC isn't set up for Pr, for want of an atomic dataset with which its Hartree–Fock and RPA parts are known to be sound."}, {"methods": ["quasi-harmonic phonons in a learned potential (potential: PET-MAD), on r²SCAN in our DFT code"]}, {"methods": ["quasi-harmonic phonons in a learned potential (potential: PET-OMAD), on r²SCAN in our DFT code"]}, {"methods": ["the RPA on the bulk modulus, on r²SCAN in our DFT code"], "why": "Our set-up doesn't run it: This tool takes no Pr. With the 4f shell frozen, as it is here, the RPA favoured denser crystals of Pr to Sm too much in our tests, by 40 to 110 meV per atom between volumes 22% apart."}]}